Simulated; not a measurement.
{"formula": "RuS2", "space_group": "Pa-3", "property": "formation and cohesive energy", "units": {"formation energy": "eV per atom", "cohesive energy": "eV per atom"}, "notes": ["A measured enthalpy of formation is usually for about 298 K, and from the elements in their standard states. It includes zero-point motion and the heat that the compound and its elements take up from 0 K, which a calculated formation energy leaves out.", "The measured volume is a single paper's, mostly at room temperature, and other papers' can differ from it by 1 or 2%.", "The starting structure is a measured one from the Crystallography Open Database, with 12 atoms in the primitive cell.", "A method without structure_from relaxed the crystal itself. Its time sums all of its runs on this crystal, with any search of magnetic orders. A method with structure_from starts from that ground state, whose runs its time leaves out, and so does one with relaxed_again_from, which then relaxes the crystal by its own method. Runs on elements and free atoms, which many crystals share, are mostly left out too. Machines differ, so like runs' times can differ severalfold. K-points are counted before symmetry."], "measured": [{"quantity": "enthalpy of formation", "value": -0.711, "conditions": "taken here to be of the form with space group Pa-3", "source": "quoted by Tiwari et al., arXiv:2101.04767, 2021"}, {"quantity": "cohesive energy", "value": 4.85, "conditions": "as an enthalpy, which we made from the first enthalpy of formation above and the elements' measured enthalpies of atomisation at 298 K", "source": "for the elements, Li, A Compendium of Geochemistry, 2000, Table I-2, mostly from the NBS tables of 1982; Cox et al., CODATA Key Values for Thermodynamics, 1989", "remark": "Vibrations, and the free atoms' spin–orbit coupling, usually put such a value below the cohesive energy that is calculated without them, most of all with light or with heavy elements."}], "calculated": {"learned potentials": [{"method": "MACE-MPA-0 (a learned potential that was trained on PBE), at its own relaxed structure and not DFT's", "program": "UPET 0.3.1; MACE 0.3.16; ASE 3.30", "values": {"formation energy": -0.55}, "minus_measured": {"formation energy": 0.161}, "vCPU_hours": 0.27, "longest_run": "The learned potentials MACE-MPA-0, PET-MAD, PET-OMat and PET-OMATPES, relaxation in each (32 atoms): 1.9 min on 4 vCPUs (AMD EPYC)", "time_is_shared_with": ["PET-MAD", "PET-OMATPES", "PET-OMat"]}, {"method": "PET-MAD (a learned potential that was trained on r²SCAN), at its own relaxed structure and not DFT's", "program": "UPET 0.3.1; MACE 0.3.16; ASE 3.30", "values": {"formation energy": -0.688}, "minus_measured": {"formation energy": 0.023}, "vCPU_hours": 0.27, "longest_run": "The learned potentials MACE-MPA-0, PET-MAD, PET-OMat and PET-OMATPES, relaxation in each (32 atoms): 1.9 min on 4 vCPUs (AMD EPYC)", "time_is_shared_with": ["PET-OMATPES", "PET-OMat", "MACE-MPA-0"]}, {"method": "PET-OMat (a learned potential that was trained on PBE), at its own relaxed structure and not DFT's", "program": "UPET 0.3.1; MACE 0.3.16; ASE 3.30", "values": {"formation energy": -0.542}, "minus_measured": {"formation energy": 0.169}, "vCPU_hours": 0.27, "longest_run": "The learned potentials MACE-MPA-0, PET-MAD, PET-OMat and PET-OMATPES, relaxation in each (32 atoms): 1.9 min on 4 vCPUs (AMD EPYC)", "time_is_shared_with": ["PET-MAD", "PET-OMATPES", "MACE-MPA-0"]}, {"method": "PET-OMATPES (a learned potential that was trained on r²SCAN), at its own relaxed structure and not DFT's", "program": "UPET 0.3.1; MACE 0.3.16; ASE 3.30", "values": {"formation energy": -0.679}, "minus_measured": {"formation energy": 0.032}, "vCPU_hours": 0.27, "longest_run": "The learned potentials MACE-MPA-0, PET-MAD, PET-OMat and PET-OMATPES, relaxation in each (32 atoms): 1.9 min on 4 vCPUs (AMD EPYC)", "time_is_shared_with": ["PET-MAD", "PET-OMat", "MACE-MPA-0"]}], "the local density approximation": [{"method": "LDA", "program": "our DFT code", "notes": ["Its PAW files were made for PBE, and in tests two programs' LDA formation energies typically differed by 0.01 eV per atom, and by 0.02 in oxides."], "values": {"formation energy": -0.774}, "minus_measured": {"formation energy": -0.063}, "volume_above_measured_percent": -3.2, "vCPU_hours": 0.042, "longest_run": "Our DFT code, LDA relaxation (12 atoms, 108 k-points, 4 steps): 11 s on 4 vCPUs (Intel Xeon)"}], "GGAs": [{"method": "BLYP", "program": "our DFT code", "values": {"formation energy": -0.452}, "minus_measured": {"formation energy": 0.259}, "volume_above_measured_percent": 8.8, "vCPU_hours": 0.052, "longest_run": "Our DFT code, BLYP relaxation (12 atoms, 5×5×5 k-mesh, 5 steps): 14 s on 4 vCPUs (Intel Xeon)"}, {"method": "PBE", "program": "VASP 6.6.1", "values": {"formation energy": -0.557}, "minus_measured": {"formation energy": 0.154}, "volume_above_measured_percent": 2.1}, {"method": "PBE", "program": "our DFT code", "values": {"formation energy": -0.565}, "minus_measured": {"formation energy": 0.146}, "volume_above_measured_percent": 2.0, "vCPU_hours": 0.038, "longest_run": "Our DFT code, PBE relaxation (12 atoms, 5×5×5 k-mesh, 4 steps): 10 s on 4 vCPUs (Intel Xeon)"}, {"method": "PBEsol", "program": "our DFT code", "values": {"formation energy": -0.707}, "minus_measured": {"formation energy": 0.004}, "volume_above_measured_percent": -1.6, "vCPU_hours": 0.037, "longest_run": "Our DFT code, PBEsol single point with band energies (12 atoms, 128 k-points, bands at 59 k-points): 10 s on 4 vCPUs (Intel Xeon)"}, {"method": "PBEsol", "program": "VASP 6.6.1", "values": {"formation energy": -0.697}, "minus_measured": {"formation energy": 0.014}, "volume_above_measured_percent": -1.5}, {"method": "revPBE", "program": "our DFT code", "values": {"formation energy": -0.448}, "minus_measured": {"formation energy": 0.263}, "volume_above_measured_percent": 3.4, "vCPU_hours": 0.044, "longest_run": "Our DFT code, revPBE relaxation (12 atoms, 5×5×5 k-mesh, 5 steps): 13 s on 4 vCPUs (Intel Xeon)"}, {"method": "RPBE", "program": "our DFT code", "values": {"formation energy": -0.422}, "minus_measured": {"formation energy": 0.289}, "volume_above_measured_percent": 3.9, "vCPU_hours": 0.034, "longest_run": "Our DFT code, RPBE single point (12 atoms, 54 k-points, spin-polarised): 9 s on 4 vCPUs (Intel Xeon)"}], "GGAs with dispersion forces": [{"method": "BEEF-vdW", "program": "VASP 6.6.1", "values": {"formation energy": -0.507}, "minus_measured": {"formation energy": 0.204}, "volume_above_measured_percent": 3.6}, {"method": "optB86b-vdW", "program": "VASP 6.6.1", "values": {"formation energy": -0.658}, "minus_measured": {"formation energy": 0.053}, "volume_above_measured_percent": 1.1}, {"method": "optB88-vdW", "program": "VASP 6.6.1", "values": {"formation energy": -0.641}, "minus_measured": {"formation energy": 0.07}, "volume_above_measured_percent": 3.5}, {"method": "PBE+D3", "program": "our DFT code", "values": {"formation energy": -0.695}, "minus_measured": {"formation energy": 0.016}, "volume_above_measured_percent": -0.8, "vCPU_hours": 0.039, "longest_run": "Our DFT code, PBE+D3 relaxation (12 atoms, 5×5×5 k-mesh, 5 steps): 14 s on 4 vCPUs (Intel Xeon)"}, {"method": "rev-vdW-DF2", "program": "VASP 6.6.1", "values": {"formation energy": -0.662}, "minus_measured": {"formation energy": 0.049}, "volume_above_measured_percent": 1.3}, {"method": "revPBE+D3", "program": "our DFT code", "values": {"formation energy": -0.752}, "minus_measured": {"formation energy": -0.041}, "volume_above_measured_percent": -2.2, "vCPU_hours": 0.034, "longest_run": "Our DFT code, revPBE+D3 relaxation (12 atoms, 5×5×5 k-mesh, 5 steps): 9 s on 4 vCPUs (AMD EPYC)"}, {"method": "rVV10", "program": "VASP 6.6.1", "values": {"formation energy": -0.59}, "minus_measured": {"formation energy": 0.121}, "volume_above_measured_percent": 5.9}, {"method": "vdW-DF-cx", "program": "VASP 6.6.1", "values": {"formation energy": -0.685}, "minus_measured": {"formation energy": 0.026}, "volume_above_measured_percent": -0.3}, {"method": "vdW-DF2", "program": "VASP 6.6.1", "values": {"formation energy": -0.526}, "minus_measured": {"formation energy": 0.185}, "volume_above_measured_percent": 13.1}, {"method": "vdW-DF3-opt2", "program": "VASP 6.6.1", "values": {"formation energy": -0.679}, "minus_measured": {"formation energy": 0.032}, "volume_above_measured_percent": 1.0}, {"method": "BEEF-vdW, with its ensemble's spread", "program": "VASP 6.6.1", "relaxed_again_from": "r²SCAN", "uncertainty_of_the_calculation": {"formation energy": 0.13}, "values": {"formation energy": -0.507}, "minus_measured": {"formation energy": 0.204}}], "meta-GGAs": [{"method": "LAK", "program": "VASP 6.6.1", "values": {"formation energy": -0.671}, "minus_measured": {"formation energy": 0.04}, "volume_above_measured_percent": 6.6}, {"method": "MS2", "program": "VASP 6.6.1", "values": {"formation energy": -0.646}, "minus_measured": {"formation energy": 0.065}, "volume_above_measured_percent": 1.2}, {"method": "OFR2", "program": "VASP 6.6.1", "notes": ["In our tests this functional took one or more elements, which it isn't run on, to energies that seem too low by over 0.1 eV per atom. A compound could do the same."], "values": {"formation energy": -0.669}, "minus_measured": {"formation energy": 0.042}, "volume_above_measured_percent": 0.3}, {"method": "revTPSS", "program": "VASP 6.6.1", "notes": ["In our tests this functional took one or more elements, which it isn't run on, to energies that seem too low by over 0.1 eV per atom. A compound could do the same."], "values": {"formation energy": -0.522}, "minus_measured": {"formation energy": 0.189}, "volume_above_measured_percent": 0.5}, {"method": "r²SCAN", "program": "our DFT code", "values": {"formation energy": -0.703, "cohesive energy": 4.77}, "minus_measured": {"formation energy": 0.008, "cohesive energy": -0.08}, "volume_above_measured_percent": 1.1, "vCPU_hours": 0.054, "longest_run": "Our DFT code, r²SCAN single point (12 atoms, 54 k-points, spin-polarised): 12 s on 4 vCPUs (AMD EPYC)"}, {"method": "r²SCAN", "program": "VASP 6.6.1", "values": {"formation energy": -0.706, "cohesive energy": 4.75}, "minus_measured": {"formation energy": 0.005, "cohesive energy": -0.1}, "volume_above_measured_percent": 1.1}, {"method": "r²SCAN", "program": "ABINIT 10.8.3", "values": {"formation energy": -0.704}, "minus_measured": {"formation energy": 0.007}, "volume_above_measured_percent": 1.6}, {"method": "r²SCAN+D3", "program": "our DFT code", "values": {"formation energy": -0.75}, "minus_measured": {"formation energy": -0.039}, "volume_above_measured_percent": -0.2, "vCPU_hours": 0.073, "longest_run": "Our DFT code, r²SCAN+D3 single point (12 atoms, 54 k-points, spin-polarised): 19 s on 4 vCPUs (Intel Xeon)"}, {"method": "r²SCAN+D4", "program": "our DFT code", "values": {"formation energy": -0.75}, "minus_measured": {"formation energy": -0.039}, "volume_above_measured_percent": 0.2, "vCPU_hours": 0.069, "longest_run": "Our DFT code, r²SCAN+D4 relaxation (12 atoms, 5×5×5 k-mesh, 5 steps): 16 s on 4 vCPUs (AMD EPYC)"}, {"method": "r²SCAN+rVV10", "program": "our DFT code", "values": {"formation energy": -0.74, "cohesive energy": 5.02}, "minus_measured": {"formation energy": -0.029, "cohesive energy": 0.17}, "volume_above_measured_percent": 0.3, "vCPU_hours": 0.099, "longest_run": "Our DFT code, r²SCAN+rVV10 relaxation (12 atoms, 5×5×5 k-mesh, 5 steps): 30 s on 4 vCPUs (Intel Xeon)"}, {"method": "r²SCAN-L", "program": "VASP 6.6.1", "notes": ["In our tests this functional took one or more elements, which it isn't run on, to energies that seem too low by over 0.1 eV per atom. A compound could do the same."], "values": {"formation energy": -0.651}, "minus_measured": {"formation energy": 0.06}, "volume_above_measured_percent": 2.8}, {"method": "SCAN", "program": "VASP 6.6.1", "values": {"formation energy": -0.7}, "minus_measured": {"formation energy": 0.011}, "volume_above_measured_percent": 0.7}], "hybrid functionals": [{"method": "B3LYP", "program": "our DFT code", "values": {"formation energy": -0.686}, "minus_measured": {"formation energy": 0.025}, "volume_above_measured_percent": 5.3, "vCPU_hours": 1.4, "longest_run": "Our DFT code, B3LYP relaxation (12 atoms, 54 k-points, 5 steps): 2.0 min on 16 vCPUs (Intel Xeon)"}, {"method": "HSE06", "program": "our DFT code", "values": {"formation energy": -0.805}, "minus_measured": {"formation energy": -0.094}, "volume_above_measured_percent": -0.7, "vCPU_hours": 1.4, "longest_run": "Our DFT code, HSE06 single point with band energies (12 atoms, 5×5×5 k-mesh, bands at 2 k-points): 78 s on 16 vCPUs (Intel Xeon)"}, {"method": "HSE06", "program": "VASP 6.6.1", "values": {"formation energy": -0.801}, "minus_measured": {"formation energy": -0.09}, "volume_above_measured_percent": -0.9}, {"method": "HSE06+D3", "program": "our DFT code", "values": {"formation energy": -0.915}, "minus_measured": {"formation energy": -0.204}, "volume_above_measured_percent": -3.6, "vCPU_hours": 1.1, "longest_run": "Our DFT code, HSE06+D3 relaxation (12 atoms, 54 k-points, 5 steps): 60 s on 16 vCPUs (AMD EPYC)"}, {"method": "HSEsol", "program": "our DFT code", "values": {"formation energy": -0.898}, "minus_measured": {"formation energy": -0.187}, "volume_above_measured_percent": -2.8, "vCPU_hours": 1.4, "longest_run": "Our DFT code, HSEsol single point (12 atoms, 54 k-points, spin-polarised): 79 s on 16 vCPUs (AMD EPYC)"}, {"method": "PBE0", "program": "our DFT code", "values": {"formation energy": -0.826}, "minus_measured": {"formation energy": -0.115}, "volume_above_measured_percent": -0.5, "vCPU_hours": 1.3, "longest_run": "Our DFT code, PBE0 relaxation (12 atoms, 54 k-points, 5 steps): 2.0 min on 16 vCPUs (AMD EPYC)"}, {"method": "r²SCAN0", "program": "our DFT code", "values": {"formation energy": -0.918}, "minus_measured": {"formation energy": -0.207}, "volume_above_measured_percent": -0.6, "vCPU_hours": 1.2, "longest_run": "Our DFT code, r²SCAN0 single point (12 atoms, 54 k-points, spin-polarised): 76 s on 16 vCPUs (Intel Xeon)"}, {"method": "r²SCANh", "program": "our DFT code", "values": {"formation energy": -0.782}, "minus_measured": {"formation energy": -0.071}, "volume_above_measured_percent": 0.3, "vCPU_hours": 1.3, "longest_run": "Our DFT code, r²SCANh relaxation (12 atoms, 54 k-points, 5 steps): 68 s on 16 vCPUs (AMD EPYC)"}], "the RPA": [{"method": "RPA", "program": "VASP 6.6.1", "structure_from": "r²SCAN", "uncertainty_of_the_calculation": {"formation energy": 0.03, "cohesive energy": 0.1}, "notes": ["The RPA's orbitals, r²SCAN's and not PBEsol's, were chosen here partly because they matched measured energies and volumes slightly better, in tests that may have included this crystal."], "values": {"formation energy": -0.66, "cohesive energy": 4.68}, "minus_measured": {"formation energy": 0.05, "cohesive energy": -0.17}}], "quantum Monte Carlo and coupled clusters": [{"method": "diffusion Monte Carlo", "program": "QMCPACK 4.4.0; Quantum ESPRESSO 7.5", "structure_from": "r²SCAN", "uncertainty_of_the_calculation": {"cohesive energy": 0.11}, "notes": ["Spin–orbit coupling, which is left out, lowers the free atoms by about 0.08 eV per atom, by measured or calculated levels, so the cohesive energy of RuS₂ is too high by up to about that much, here and in a functional alike."], "values": {"cohesive energy": 4.57}, "minus_measured": {"cohesive energy": -0.28}, "notes_on_the_results": {"notes": ["In our tests, compounds of Nb, Mo, Rh, Pd, W and Pt were bound too weakly, by up to 1.5 eV for each such atom, and some compounds of Ru may be too, so the cohesive energy of RuS₂ may be up to 0.50 eV per atom too low, beyond its error."]}}]}, "without_a_value": [{"methods": ["AM05 in VASP"], "why": "It ran, and gave no value of this that we count. Its report says: Elemental S couldn't be calculated in AM05, so there is no formation energy."}, {"methods": ["AFQMC on cohesion, on r²SCAN in our DFT code"], "why": "Our set-up doesn't run it: The RPA that corrects AFQMC could outlast the 20 hours that a run is given here. That limit goes by the cell's volume and electrons, the number of its symmetry operations, and an estimate of its k-mesh, which changes in steps, so that a slightly larger cell can be within it. It is reached sooner with the d shell of Ru."}]}